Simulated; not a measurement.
{"formula": "Cs2CuCl4", "space_group": "Pnma", "property": "magnetic order and moments", "units": {}, "notes": ["A real order can be non-collinear, or repeat over a longer distance than any of the few arrangements that are calculated.", "A calculated order is given here only by its sort, so an antiferromagnetic one may have another pattern than the measured one.", "The measured volume is a single paper's, mostly at room temperature, and other papers' can differ from it by 1 or 2%.", "The starting structure is a measured one from the Crystallography Open Database, with 28 atoms in the primitive cell.", "The ground states with a U are in r²SCAN+U+rVV10 (U = 3 eV on Cu).", "Each ground state has the lowest of a few collinear magnetic orders, which needn't be the real crystal's.", "A method without structure_from relaxed the crystal itself. Its time sums all of its runs on this crystal, with any search of magnetic orders. A method with structure_from starts from that ground state, whose runs its time leaves out, and so does one with relaxed_again_from, which then relaxes the crystal by its own method. Runs on elements and free atoms, which many crystals share, are mostly left out too. Machines differ, so like runs' times can differ severalfold. K-points are counted before symmetry."], "caution": "Some of these results are doubtful; see the notes after them.", "measured": [{"quantity": "magnetic order", "value": "antiferromagnetic", "conditions": "in an incommensurate spiral, at low temperature", "source": "quoted by Coldea et al., arXiv:cond-mat/0307025, 2003"}], "calculated": {"the local density approximation": [{"method": "LDA, among collinear orders", "program": "our DFT code", "values": {"magnetic order": "antiferromagnetic"}, "volume_above_measured_percent": -12.0, "vCPU_hours": 3.2, "longest_run": "Our DFT code, LDA single point with band energies (56 atoms, 72 k-points, bands at 47 k-points, spin-polarised): 2.8 min on 16 vCPUs (AMD EPYC)"}], "GGAs": [{"method": "AM05, among collinear orders", "program": "VASP 6.6.1", "qualified_as": {"magnetic order": "undecided"}, "values": {"magnetic order": "antiferromagnetic"}, "volume_above_measured_percent": 4.2}, {"method": "BLYP, among collinear orders", "program": "our DFT code", "values": {"magnetic order": "antiferromagnetic"}, "volume_above_measured_percent": 16.0, "vCPU_hours": 3.8, "longest_run": "Our DFT code, BLYP single point with band energies (56 atoms, 24 k-points, bands at 59 k-points, spin-polarised): 2.7 min on 16 vCPUs (AMD EPYC)"}, {"method": "PBE, among collinear orders", "program": "our DFT code", "values": {"magnetic order": "antiferromagnetic"}, "volume_above_measured_percent": 7.0, "vCPU_hours": 3.8, "longest_run": "Our DFT code, PBE single point with band energies (56 atoms, 24 k-points, bands at 32 k-points, spin-polarised): 3.9 min on 16 vCPUs (Intel Xeon)"}, {"method": "PBEsol, among collinear orders", "program": "our DFT code", "values": {"magnetic order": "antiferromagnetic"}, "volume_above_measured_percent": -3.5, "vCPU_hours": 3.8, "longest_run": "Our DFT code, PBEsol single point with band energies (56 atoms, 24 k-points, bands at 60 k-points, spin-polarised): 5.2 min on 16 vCPUs (Intel Xeon)"}, {"method": "revPBE, among collinear orders", "program": "our DFT code", "values": {"magnetic order": "antiferromagnetic"}, "volume_above_measured_percent": 19.5, "vCPU_hours": 5.8, "longest_run": "Our DFT code, revPBE single point with band energies (56 atoms, 24 k-points, bands at 63 k-points, spin-polarised): 9.6 min on 16 vCPUs (Intel Xeon)"}, {"method": "RPBE, among collinear orders", "program": "our DFT code", "qualified_as": {"magnetic order": "undecided"}, "values": {"magnetic order": "ferromagnetic"}, "volume_above_measured_percent": 21.6, "vCPU_hours": 2.7, "longest_run": "Our DFT code, RPBE single point (28 atoms, 24 k-points, spin-polarised, light settings): 57 s on 4 vCPUs (AMD EPYC)"}], "GGAs with dispersion forces": [{"method": "BEEF-vdW, among collinear orders", "program": "VASP 6.6.1", "qualified_as": {"magnetic order": "undecided"}, "caution": "Some of these results are doubtful; see the notes after them.", "values": {"magnetic order": "antiferromagnetic"}, "volume_above_measured_percent": 10.1}, {"method": "optB86b-vdW, among collinear orders", "program": "VASP 6.6.1", "qualified_as": {"magnetic order": "undecided"}, "caution": "Some of these results are doubtful; see the notes after them.", "values": {"magnetic order": "antiferromagnetic"}, "volume_above_measured_percent": -3.5}, {"method": "optB88-vdW, among collinear orders", "program": "VASP 6.6.1", "qualified_as": {"magnetic order": "undecided"}, "values": {"magnetic order": "antiferromagnetic"}, "volume_above_measured_percent": -2.8}, {"method": "PBE+D3, among collinear orders", "program": "our DFT code", "values": {"magnetic order": "antiferromagnetic"}, "volume_above_measured_percent": -0.5, "vCPU_hours": 4.0, "longest_run": "Our DFT code, PBE+D3 single point with band energies (56 atoms, 24 k-points, bands at 59 k-points, spin-polarised): 6.5 min on 16 vCPUs (Intel Xeon)"}, {"method": "rev-vdW-DF2, among collinear orders", "program": "VASP 6.6.1", "values": {"magnetic order": "antiferromagnetic"}, "volume_above_measured_percent": -2.7}, {"method": "revPBE+D3, among collinear orders", "program": "our DFT code", "values": {"magnetic order": "antiferromagnetic"}, "volume_above_measured_percent": 3.5, "vCPU_hours": 2.6, "longest_run": "Our DFT code, revPBE+D3 single point with band energies (56 atoms, 24 k-points, bands at 59 k-points, spin-polarised): 2.5 min on 16 vCPUs (AMD EPYC)"}, {"method": "rVV10, among collinear orders", "program": "VASP 6.6.1", "qualified_as": {"magnetic order": "undecided"}, "values": {"magnetic order": "antiferromagnetic"}, "volume_above_measured_percent": -3.4}, {"method": "vdW-DF-cx, among collinear orders", "program": "VASP 6.6.1", "values": {"magnetic order": "antiferromagnetic"}, "volume_above_measured_percent": -3.0}, {"method": "vdW-DF2, among collinear orders", "program": "VASP 6.6.1", "qualified_as": {"magnetic order": "undecided"}, "caution": "Some of these results are doubtful; see the notes after them.", "values": {"magnetic order": "antiferromagnetic"}, "volume_above_measured_percent": 5.5}, {"method": "vdW-DF3-opt2, among collinear orders", "program": "VASP 6.6.1", "qualified_as": {"magnetic order": "undecided"}, "values": {"magnetic order": "antiferromagnetic"}, "volume_above_measured_percent": -4.6}], "meta-GGAs": [{"method": "LAK, among collinear orders", "program": "VASP 6.6.1", "qualified_as": {"magnetic order": "undecided"}, "values": {"magnetic order": "antiferromagnetic"}, "volume_above_measured_percent": -0.9}, {"method": "MS2, among collinear orders", "program": "VASP 6.6.1", "qualified_as": {"magnetic order": "undecided"}, "caution": "Some of these results are doubtful; see the notes after them.", "values": {"magnetic order": "antiferromagnetic"}, "volume_above_measured_percent": 2.0}, {"method": "revTPSS, among collinear orders", "program": "VASP 6.6.1", "qualified_as": {"magnetic order": "undecided"}, "values": {"magnetic order": "antiferromagnetic"}, "volume_above_measured_percent": 4.4}, {"method": "r²SCAN+D3, among collinear orders", "program": "our DFT code", "qualified_as": {"magnetic order": "undecided"}, "values": {"magnetic order": "ferromagnetic"}, "volume_above_measured_percent": -2.5, "vCPU_hours": 2.6, "longest_run": "Our DFT code, r²SCAN+D3 single point with band energies (28 atoms, 48 k-points, bands at 57 k-points, spin-polarised): 72 s on 16 vCPUs (AMD EPYC)"}, {"method": "r²SCAN+D4, among collinear orders", "program": "our DFT code", "qualified_as": {"magnetic order": "undecided"}, "values": {"magnetic order": "ferromagnetic"}, "volume_above_measured_percent": -1.3, "vCPU_hours": 3.4, "longest_run": "Our DFT code, r²SCAN+D4 single point with band energies (28 atoms, 48 k-points, bands at 57 k-points, spin-polarised): 2.7 min on 16 vCPUs (Intel Xeon)"}, {"method": "r²SCAN+rVV10, among collinear orders", "program": "our DFT code", "qualified_as": {"magnetic order": "undecided"}, "values": {"magnetic order": "ferrimagnetic"}, "volume_above_measured_percent": -4.0, "vCPU_hours": 3.2, "longest_run": "Our DFT code, r²SCAN+rVV10 single point with band energies (28 atoms, 48 k-points, bands at 73 k-points, spin-polarised): 1.8 min on 16 vCPUs (AMD EPYC)", "notes_on_the_results": {"notes": ["Its ground state is ferrimagnetic by opposed spins, unequal in size or number, on sites that are all alike in the starting structure."]}}, {"method": "r²SCAN, among collinear orders", "program": "our DFT code", "qualified_as": {"magnetic order": "undecided"}, "values": {"magnetic order": "ferromagnetic"}, "volume_above_measured_percent": 0.7, "vCPU_hours": 2.6, "longest_run": "Our DFT code, r²SCAN single point with band energies (28 atoms, 48 k-points, bands at 57 k-points, spin-polarised): 72 s on 16 vCPUs (AMD EPYC)"}, {"method": "r²SCAN, among collinear orders", "program": "VASP 6.6.1", "qualified_as": {"magnetic order": "undecided"}, "values": {"magnetic order": "antiferromagnetic"}, "volume_above_measured_percent": 0.4}, {"method": "SCAN, among collinear orders", "program": "VASP 6.6.1", "qualified_as": {"magnetic order": "undecided"}, "caution": "Some of these results are doubtful; see the notes after them.", "values": {"magnetic order": "antiferromagnetic"}, "volume_above_measured_percent": -1.0}], "functionals with a Hubbard U": [{"method": "r²SCAN+U+rVV10, among collinear orders", "program": "our DFT code", "qualified_as": {"magnetic order": "undecided"}, "values": {"magnetic order": "ferrimagnetic"}, "volume_above_measured_percent": -3.9, "vCPU_hours": 6.1, "longest_run": "Our DFT code, r²SCAN+U+rVV10 search for the lowest filling of the orbitals (28 atoms, 4 k-points, spin-polarised, light settings): 14 min on 4 vCPUs (Intel Xeon)", "notes_on_the_results": {"notes": ["Its ground state is ferrimagnetic by opposed spins, unequal in size or number, on sites that are all alike in the starting structure."]}}], "hybrid functionals": [{"method": "B3LYP, among a few collinear orders from r²SCAN's search", "program": "our DFT code", "qualified_as": {"magnetic order": "undecided"}, "values": {"magnetic order": "ferromagnetic"}, "volume_above_measured_percent": 11.7, "vCPU_hours": 14, "longest_run": "Our DFT code, B3LYP single point (56 atoms, 2 k-points, spin-polarised): 11 min on 32 vCPUs (AMD EPYC)"}, {"method": "HSE06+D3, among a few collinear orders from r²SCAN's search", "program": "our DFT code", "qualified_as": {"magnetic order": "undecided"}, "values": {"magnetic order": "ferrimagnetic"}, "volume_above_measured_percent": -3.9, "vCPU_hours": 16, "longest_run": "Our DFT code, HSE06+D3 single point (28 atoms, 12 k-points, spin-polarised): 6.9 min on 32 vCPUs (AMD EPYC)", "notes_on_the_results": {"notes": ["Its ground state is ferrimagnetic by opposed spins, unequal in size or number, on sites that are all alike in the starting structure."]}}, {"method": "HSE06, among a few collinear orders from r²SCAN's search", "program": "our DFT code", "qualified_as": {"magnetic order": "undecided"}, "values": {"magnetic order": "ferromagnetic"}, "volume_above_measured_percent": 5.5, "vCPU_hours": 15, "longest_run": "Our DFT code, HSE06 single point (56 atoms, 2 k-points, spin-polarised): 11 min on 32 vCPUs (AMD EPYC)"}, {"method": "HSEsol, among a few collinear orders from r²SCAN's search", "program": "our DFT code", "qualified_as": {"magnetic order": "undecided"}, "values": {"magnetic order": "ferromagnetic"}, "volume_above_measured_percent": -2.4, "vCPU_hours": 50, "longest_run": "Our DFT code, HSEsol relaxation (56 atoms, 2 k-points, spin-polarised, 4 steps): 40 min on 32 vCPUs (AMD EPYC)"}, {"method": "PBE0, among a few collinear orders from r²SCAN's search", "program": "our DFT code", "qualified_as": {"magnetic order": "undecided"}, "values": {"magnetic order": "ferromagnetic"}, "volume_above_measured_percent": 5.2, "vCPU_hours": 16, "longest_run": "Our DFT code, PBE0 single point (56 atoms, 2 k-points, spin-polarised): 16 min on 32 vCPUs (AMD EPYC)"}, {"method": "r²SCAN0, among a few collinear orders from r²SCAN's search", "program": "our DFT code", "qualified_as": {"magnetic order": "undecided"}, "values": {"magnetic order": "ferromagnetic"}, "volume_above_measured_percent": 0.7, "vCPU_hours": 14, "longest_run": "Our DFT code, r²SCAN0 single point (56 atoms, 2 k-points, spin-polarised): 11 min on 32 vCPUs (AMD EPYC)"}, {"method": "r²SCANh, among a few collinear orders from r²SCAN's search", "program": "our DFT code", "qualified_as": {"magnetic order": "undecided"}, "values": {"magnetic order": "ferromagnetic"}, "volume_above_measured_percent": 0.7, "vCPU_hours": 13, "longest_run": "Our DFT code, r²SCANh single point (56 atoms, 2 k-points, spin-polarised): 14 min on 32 vCPUs (Intel Xeon)"}]}, "without_a_value": [{"methods": ["OFR2 in VASP"], "why": "Our set-up doesn't run it."}], "notes_on_the_results": {"notes_on_several_methods": [{"methods": ["BEEF-vdW, among collinear orders", "optB86b-vdW, among collinear orders", "vdW-DF2, among collinear orders", "MS2, among collinear orders", "SCAN, among collinear orders"], "note": "The order that is lowest in the list has no final run to set against this one, so the pattern of the opposed spins is in doubt."}]}}